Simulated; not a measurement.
{"formula": "SrSe", "space_group": "Fm-3m", "property": "permittivity and refractive index", "units": {}, "notes": ["A static permittivity can change greatly with temperature where a phonon is soft.", "The starting structure is a measured one from the Crystallography Open Database, with 2 atoms in the primitive cell.", "A method without structure_from relaxed the crystal itself. Its time sums all of its runs on this crystal, with any search of magnetic orders. A method with structure_from starts from that ground state, whose runs its time leaves out, and so does one with relaxed_again_from, which then relaxes the crystal by its own method. Runs on elements and free atoms, which many crystals share, are mostly left out too. Machines differ, so like runs' times can differ severalfold. K-points are counted before symmetry."], "caution": "Some of these results are doubtful; see the notes after them.", "measured": [{"quantity": "static permittivity", "value": 8.5, "conditions": "from infrared reflection spectra, on a single crystal", "source": "quoted by Petousis et al., Scientific Data, 2017"}], "calculated": {"the local density approximation": [{"method": "LDA", "program": "our DFT code", "structure_from": "LDA", "calculation": "the dielectric response", "caution": "Some of these results are doubtful; see the notes after them.", "values": {"static permittivity": 11.3}, "minus_measured": {"static permittivity": 2.8}, "vCPU_hours": 0.03, "longest_run": "Our DFT code, LDA DFPT Γ-point phonons, permittivity and Born charges with their ground state (2 atoms, 7×7×7 k-mesh, 8×8×8 k-mesh for the field's response in a reduced basis): 27 s on 4 vCPUs (Intel Xeon)"}], "GGAs": [{"method": "BLYP", "program": "our DFT code", "structure_from": "BLYP", "calculation": "the dielectric response", "caution": "Some of these results are doubtful; see the notes after them.", "values": {"static permittivity": 12.6}, "minus_measured": {"static permittivity": 4.1}, "vCPU_hours": 0.012, "longest_run": "Our DFT code, BLYP DFPT Γ-point phonons, permittivity and Born charges with their ground state (2 atoms, 6×6×6 k-mesh, 6×6×6 k-mesh for the field's response in a reduced basis): 11 s on 4 vCPUs (Intel Xeon)"}, {"method": "PBE", "program": "our DFT code", "structure_from": "PBE", "calculation": "the dielectric response", "caution": "Some of these results are doubtful; see the notes after them.", "values": {"static permittivity": 11.9}, "minus_measured": {"static permittivity": 3.4}, "vCPU_hours": 0.011, "longest_run": "Our DFT code, PBE DFPT Γ-point phonons, permittivity and Born charges with their ground state (2 atoms, 6×6×6 k-mesh, 6×6×6 k-mesh for the field's response in a reduced basis): 10 s on 4 vCPUs (Intel Xeon)"}, {"method": "PBEsol", "program": "our DFT code", "structure_from": "PBEsol", "calculation": "the dielectric response", "caution": "Some of these results are doubtful; see the notes after them.", "values": {"static permittivity": 11.5}, "minus_measured": {"static permittivity": 3.0}, "vCPU_hours": 0.023, "longest_run": "Our DFT code, PBEsol DFPT Γ-point phonons, permittivity and Born charges with their ground state (2 atoms, 6×6×6 k-mesh, 6×6×6 k-mesh for the field's response in a reduced basis): 21 s on 4 vCPUs (Intel Xeon)"}, {"method": "revPBE", "program": "our DFT code", "structure_from": "revPBE", "calculation": "the dielectric response", "caution": "Some of these results are doubtful; see the notes after them.", "values": {"static permittivity": 12.5}, "minus_measured": {"static permittivity": 4.0}, "vCPU_hours": 0.011, "longest_run": "Our DFT code, revPBE DFPT Γ-point phonons, permittivity and Born charges with their ground state (2 atoms, 6×6×6 k-mesh, 6×6×6 k-mesh for the field's response in a reduced basis): 10 s on 4 vCPUs (AMD EPYC)"}, {"method": "RPBE", "program": "our DFT code", "structure_from": "RPBE", "calculation": "the dielectric response", "caution": "Some of these results are doubtful; see the notes after them.", "values": {"static permittivity": 12.7}, "minus_measured": {"static permittivity": 4.2}, "vCPU_hours": 0.013, "longest_run": "Our DFT code, RPBE DFPT Γ-point phonons, permittivity and Born charges with their ground state (2 atoms, 6×6×6 k-mesh, 6×6×6 k-mesh for the field's response in a reduced basis): 12 s on 4 vCPUs (Intel Xeon)"}], "GGAs with dispersion forces": [{"method": "PBE+D3", "program": "our DFT code", "structure_from": "PBE+D3", "calculation": "the dielectric response", "caution": "Some of these results are doubtful; see the notes after them.", "values": {"static permittivity": 11.2}, "minus_measured": {"static permittivity": 2.7}, "vCPU_hours": 0.011, "longest_run": "Our DFT code, PBE+D3 DFPT Γ-point phonons, permittivity and Born charges with their ground state (2 atoms, 6×6×6 k-mesh, 6×6×6 k-mesh for the field's response in a reduced basis): 10 s on 4 vCPUs (Intel Xeon)"}, {"method": "revPBE+D3", "program": "our DFT code", "structure_from": "revPBE+D3", "calculation": "the dielectric response", "caution": "Some of these results are doubtful; see the notes after them.", "values": {"static permittivity": 10.9}, "minus_measured": {"static permittivity": 2.4}, "vCPU_hours": 0.046, "longest_run": "Our DFT code, revPBE+D3 DFPT Γ-point phonons, permittivity and Born charges with their ground state (2 atoms, 6×6×6 k-mesh, 6×6×6 k-mesh for the field's response in a reduced basis): 41 s on 4 vCPUs (Intel Xeon)"}], "meta-GGAs": [{"method": "r²SCAN", "program": "our DFT code", "structure_from": "r²SCAN", "calculation": "the dielectric response", "caution": "Some of these results are doubtful; see the notes after them.", "values": {"static permittivity": 10.5}, "minus_measured": {"static permittivity": 2.0}, "vCPU_hours": 0.019, "longest_run": "Our DFT code, r²SCAN DFPT Γ-point phonons, permittivity and Born charges with their ground state (2 atoms, 5×5×5 k-mesh, 6×6×6 k-mesh for the field's response in a reduced basis): 17 s on 4 vCPUs (AMD EPYC)"}, {"method": "r²SCAN+D3", "program": "our DFT code", "structure_from": "r²SCAN+D3", "calculation": "the dielectric response", "caution": "Some of these results are doubtful; see the notes after them.", "values": {"static permittivity": 10.2}, "minus_measured": {"static permittivity": 1.7}, "vCPU_hours": 0.024, "longest_run": "Our DFT code, r²SCAN+D3 DFPT Γ-point phonons, permittivity and Born charges with their ground state (2 atoms, 5×5×5 k-mesh, 6×6×6 k-mesh for the field's response in a reduced basis): 22 s on 4 vCPUs (Intel Xeon)"}, {"method": "r²SCAN+D4", "program": "our DFT code", "structure_from": "r²SCAN+D4", "calculation": "the dielectric response", "values": {"static permittivity": 10.3}, "minus_measured": {"static permittivity": 1.8}, "vCPU_hours": 0.03, "longest_run": "Our DFT code, r²SCAN DFPT permittivity and Born charges with their ground state (2 atoms, 5×5×5 k-mesh, 6×6×6 k-mesh for the field's response in a reduced basis): 17 s on 4 vCPUs (Intel Xeon)"}, {"method": "r²SCAN+rVV10", "program": "our DFT code", "structure_from": "r²SCAN+rVV10", "calculation": "the dielectric response", "values": {"static permittivity": 10.2}, "minus_measured": {"static permittivity": 1.7}, "vCPU_hours": 0.033, "longest_run": "Our DFT code, r²SCAN DFPT permittivity and Born charges with their ground state (2 atoms, 5×5×5 k-mesh, 6×6×6 k-mesh for the field's response in a reduced basis): 19 s on 4 vCPUs (Intel Xeon)"}, {"method": "r²SCAN+rVV10", "program": "VASP 6.6.1", "structure_from": "r²SCAN+rVV10", "calculation": "the dielectric response", "notes": ["VASP calculated the response to a field from finite fields, and the vibrations at Γ from displacements in r²SCAN+rVV10, for the crystal as our DFT code relaxed it."], "values": {"static permittivity": 10.2}, "minus_measured": {"static permittivity": 1.7}}], "hybrid functionals": [{"method": "B3LYP", "program": "our DFT code", "structure_from": "B3LYP", "calculation": "the dielectric response", "caution": "Some of these results are doubtful; see the notes after them.", "values": {"static permittivity": 11.3}, "minus_measured": {"static permittivity": 2.8}, "vCPU_hours": 0.31, "longest_run": "Our DFT code, r²SCAN DFPT permittivity and Born charges with their ground state (2 atoms, 5×5×5 k-mesh, 6×6×6 k-mesh for the field's response in a reduced basis): 52 s on 4 vCPUs (Intel Xeon)", "notes_on_the_results": {"notes": ["The field's k-mesh was a little too coarse. So the response is corrected by two thirds of the change that r²SCAN shows from that mesh to a converged one, since HSE06's electronic permittivity changed by about that share in our tests."]}}, {"method": "HSE06", "program": "our DFT code", "structure_from": "HSE06", "calculation": "the dielectric response", "values": {"static permittivity": 10.7}, "minus_measured": {"static permittivity": 2.2}, "vCPU_hours": 0.36, "longest_run": "Our DFT code, HSE06 DFPT permittivity and Born charges with their ground state (2 atoms, 4×4×4 k-mesh, 4×4×4 k-mesh for the field's response in a reduced basis, 3×3×3 k-mesh for the exact exchange in that response): 65 s on 16 vCPUs (Intel Xeon)"}, {"method": "HSE06+D3", "program": "our DFT code", "structure_from": "HSE06+D3", "calculation": "the dielectric response", "values": {"static permittivity": 9.77}, "minus_measured": {"static permittivity": 1.27}, "vCPU_hours": 0.68, "longest_run": "Our DFT code, HSE06 DFPT permittivity and Born charges with their ground state (2 atoms, 4×4×4 k-mesh, 6×6×6 k-mesh for the field's response in a reduced basis, 3×3×3 k-mesh for the exact exchange in that response): 1.9 min on 16 vCPUs (Intel Xeon)"}, {"method": "HSEsol", "program": "our DFT code", "structure_from": "HSEsol", "calculation": "the dielectric response", "values": {"static permittivity": 10.3}, "minus_measured": {"static permittivity": 1.8}, "vCPU_hours": 0.28, "longest_run": "Our DFT code, HSEsol DFPT permittivity and Born charges with their ground state (2 atoms, 4×4×4 k-mesh, 6×6×6 k-mesh for the field's response in a reduced basis, 3×3×3 k-mesh for the exact exchange in that response): 29 s on 16 vCPUs (Intel Xeon)"}, {"method": "PBE0", "program": "our DFT code", "structure_from": "PBE0", "calculation": "the dielectric response", "caution": "Some of these results are doubtful; see the notes after them.", "values": {"static permittivity": 10.6}, "minus_measured": {"static permittivity": 2.1}, "vCPU_hours": 0.39, "longest_run": "Our DFT code, PBE0 DFPT permittivity and Born charges with their ground state (2 atoms, 6×6×6 k-mesh): 37 s on 16 vCPUs (Intel Xeon)", "notes_on_the_results": {"notes": ["The field's k-mesh was a little too coarse. So the response is corrected by two thirds of the change that r²SCAN shows from that mesh to a converged one, since HSE06's electronic permittivity changed by about that share in our tests."]}}, {"method": "r²SCAN0", "program": "our DFT code", "structure_from": "r²SCAN0", "calculation": "the dielectric response", "values": {"static permittivity": 9.79}, "minus_measured": {"static permittivity": 1.29}, "vCPU_hours": 0.55, "longest_run": "Our DFT code, r²SCAN0 DFPT Γ-point phonons with their ground state (2 atoms, 5×5×5 k-mesh): 75 s on 16 vCPUs (Intel Xeon)"}, {"method": "r²SCANh", "program": "our DFT code", "structure_from": "r²SCANh", "calculation": "the dielectric response", "caution": "Some of these results are doubtful; see the notes after them.", "values": {"static permittivity": 10.2}, "minus_measured": {"static permittivity": 1.7}, "vCPU_hours": 0.83, "longest_run": "Our DFT code, r²SCANh DFPT Γ-point phonons with their ground state (2 atoms, 5×5×5 k-mesh): 2.0 min on 16 vCPUs (Intel Xeon)", "notes_on_the_results": {"notes": ["The field's k-mesh was a little too coarse. So the response is corrected by two thirds of the change that r²SCAN shows from that mesh to a converged one, since HSE06's electronic permittivity changed by about that share in our tests."]}}]}, "notes_on_the_results": {"notes_on_several_methods": [{"methods": ["LDA", "BLYP", "PBE", "PBEsol", "revPBE", "RPBE", "PBE+D3", "revPBE+D3", "r²SCAN", "r²SCAN+D3"], "note": "The k-mesh may be coarse for the vibrations. It wasn't refined further, since a small error in their forces would change the static permittivity by under 4%."}]}}